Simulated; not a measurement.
{"formula": "Ni3S2", "space_group": "R32", "property": "magnetic order and moments", "units": {}, "notes": ["The measured volume is a single paper's, mostly at room temperature, and other papers' can differ from it by 1 or 2%.", "The starting structure is a measured one from the Crystallography Open Database, with 5 atoms in the primitive cell.", "The ground states with a U are in PBE+U (U = 6.2 eV on Ni).", "Each ground state has the lowest of a few collinear magnetic orders, which needn't be the real crystal's.", "A method without structure_from relaxed the crystal itself. Its time sums all of its runs on this crystal, with any search of magnetic orders. A method with structure_from starts from that ground state, whose runs its time leaves out, and so does one with relaxed_again_from, which then relaxes the crystal by its own method. Runs on elements and free atoms, which many crystals share, are mostly left out too. Machines differ, so like runs' times can differ severalfold. K-points are counted before symmetry."], "measured": [{"quantity": "magnetic order", "value": "none", "conditions": "at low temperatures, from the magnetic susceptibility, on a single crystal and polycrystals", "source": "Metcalf et al., Physical Review B, 1994"}], "calculated": {"the local density approximation": [{"method": "LDA, among collinear orders", "program": "our DFT code", "values": {"magnetic order": "none"}, "volume_above_measured_percent": -8.4, "vCPU_hours": 0.15, "longest_run": "Our DFT code, LDA relaxation (5 atoms, 686 k-points, 5 steps): 32 s on 4 vCPUs (Intel Xeon)"}], "GGAs": [{"method": "AM05, among collinear orders", "program": "VASP 6.6.1", "values": {"magnetic order": "none"}, "volume_above_measured_percent": -5.8}, {"method": "BLYP, among collinear orders", "program": "our DFT code", "values": {"magnetic order": "none"}, "volume_above_measured_percent": 6.2, "vCPU_hours": 0.16, "longest_run": "Our DFT code, BLYP relaxation (5 atoms, 9×9×9 k-mesh, 6 steps): 45 s on 4 vCPUs (Intel Xeon)"}, {"method": "PBE, among collinear orders", "program": "VASP 6.6.1", "values": {"magnetic order": "none"}, "volume_above_measured_percent": -0.7}, {"method": "PBE, among collinear orders", "program": "our DFT code", "values": {"magnetic order": "none"}, "volume_above_measured_percent": -0.8, "vCPU_hours": 0.15, "longest_run": "Our DFT code, PBE relaxation (5 atoms, 9×9×9 k-mesh, 5 steps): 32 s on 4 vCPUs (Intel Xeon)"}, {"method": "PBEsol, among collinear orders", "program": "our DFT code", "values": {"magnetic order": "none"}, "volume_above_measured_percent": -5.6, "vCPU_hours": 0.13, "longest_run": "Our DFT code, PBEsol relaxation (5 atoms, 9×9×9 k-mesh, 5 steps): 31 s on 4 vCPUs (Intel Xeon)"}, {"method": "PBEsol, among collinear orders", "program": "VASP 6.6.1", "values": {"magnetic order": "none"}, "volume_above_measured_percent": -5.5}, {"method": "revPBE, among collinear orders", "program": "our DFT code", "values": {"magnetic order": "none"}, "volume_above_measured_percent": 1.4, "vCPU_hours": 0.17, "longest_run": "Our DFT code, revPBE relaxation (5 atoms, 9×9×9 k-mesh, 7 steps): 51 s on 4 vCPUs (Intel Xeon)"}, {"method": "RPBE, among collinear orders", "program": "our DFT code", "values": {"magnetic order": "none"}, "volume_above_measured_percent": 2.3, "vCPU_hours": 0.16, "longest_run": "Our DFT code, RPBE relaxation (5 atoms, 9×9×9 k-mesh, 7 steps): 51 s on 4 vCPUs (Intel Xeon)"}], "GGAs with dispersion forces": [{"method": "BEEF-vdW, among collinear orders", "program": "VASP 6.6.1", "values": {"magnetic order": "none"}, "volume_above_measured_percent": 1.4}, {"method": "optB86b-vdW, among collinear orders", "program": "VASP 6.6.1", "values": {"magnetic order": "none"}, "volume_above_measured_percent": -2.8}, {"method": "optB88-vdW, among collinear orders", "program": "VASP 6.6.1", "values": {"magnetic order": "none"}, "volume_above_measured_percent": -0.4}, {"method": "PBE+D3, among collinear orders", "program": "our DFT code", "caution": "Some of these results are doubtful; see the notes after them.", "values": {"magnetic order": "none"}, "volume_above_measured_percent": -4.2, "vCPU_hours": 0.14, "longest_run": "Our DFT code, PBE+D3 relaxation (5 atoms, 9×9×9 k-mesh, 5 steps): 35 s on 4 vCPUs (Intel Xeon)", "notes_on_the_results": {"notes": ["D3's coefficients change steeply with this crystal's size, which may have given it a false cell, energy, modulus or magnetic order."]}}, {"method": "rev-vdW-DF2, among collinear orders", "program": "VASP 6.6.1", "values": {"magnetic order": "none"}, "volume_above_measured_percent": -2.5}, {"method": "revPBE+D3, among collinear orders", "program": "our DFT code", "caution": "Some of these results are doubtful; see the notes after them.", "values": {"magnetic order": "none"}, "volume_above_measured_percent": -5.6, "vCPU_hours": 0.14, "longest_run": "Our DFT code, revPBE+D3 relaxation (5 atoms, 9×9×9 k-mesh, 5 steps): 36 s on 4 vCPUs (Intel Xeon)", "notes_on_the_results": {"notes": ["D3's coefficients change steeply with this crystal's size, which may have given it a false cell, energy, modulus or magnetic order."]}}, {"method": "rVV10, among collinear orders", "program": "VASP 6.6.1", "values": {"magnetic order": "none"}, "volume_above_measured_percent": 1.7}, {"method": "vdW-DF-cx, among collinear orders", "program": "VASP 6.6.1", "values": {"magnetic order": "none"}, "volume_above_measured_percent": -4.5}, {"method": "vdW-DF2, among collinear orders", "program": "VASP 6.6.1", "values": {"magnetic order": "none"}, "volume_above_measured_percent": 10.2}, {"method": "vdW-DF3-opt2, among collinear orders", "program": "VASP 6.6.1", "values": {"magnetic order": "none"}, "volume_above_measured_percent": -2.9}], "meta-GGAs": [{"method": "LAK, among collinear orders", "program": "VASP 6.6.1", "values": {"magnetic order": "none"}, "volume_above_measured_percent": 2.7}, {"method": "MS2, among collinear orders", "program": "VASP 6.6.1", "notes": ["The ground state's runs didn't search the filling of the open d or f shell, so a state of lower energy, perhaps with a gap, may have been missed.", "In our tests on magnetic metals, MS2's runs in VASP on one structure settled in states up to 0.17 eV per atom apart."], "values": {"magnetic order": "antiferromagnetic"}, "volume_above_measured_percent": -3.6}, {"method": "OFR2, among collinear orders", "program": "VASP 6.6.1", "values": {"magnetic order": "none"}, "volume_above_measured_percent": -4.4}, {"method": "revTPSS, among collinear orders", "program": "VASP 6.6.1", "values": {"magnetic order": "none"}, "volume_above_measured_percent": -5.1}, {"method": "r²SCAN+D3, among collinear orders", "program": "our DFT code", "values": {"magnetic order": "none"}, "volume_above_measured_percent": -4.9, "vCPU_hours": 0.22, "longest_run": "Our DFT code, r²SCAN+D3 single point (5 atoms, 500 k-points, spin-polarised, light settings): 52 s on 4 vCPUs (Intel Xeon)"}, {"method": "r²SCAN+D4, among collinear orders", "program": "our DFT code", "values": {"magnetic order": "none"}, "volume_above_measured_percent": -4.4, "vCPU_hours": 0.23, "longest_run": "Our DFT code, r²SCAN+D4 single point (5 atoms, 500 k-points, spin-polarised, light settings): 56 s on 4 vCPUs (Intel Xeon)"}, {"method": "r²SCAN+rVV10, among collinear orders", "program": "our DFT code", "values": {"magnetic order": "none"}, "volume_above_measured_percent": -4.6, "vCPU_hours": 0.24, "longest_run": "Our DFT code, r²SCAN+rVV10 single point (5 atoms, 500 k-points, spin-polarised, light settings): 57 s on 4 vCPUs (Intel Xeon)"}, {"method": "r²SCAN, among collinear orders", "program": "our DFT code", "values": {"magnetic order": "none"}, "volume_above_measured_percent": -3.5, "vCPU_hours": 0.16, "longest_run": "Our DFT code, r²SCAN relaxation (5 atoms, 9×9×9 k-mesh, 5 steps): 49 s on 4 vCPUs (AMD EPYC)"}, {"method": "r²SCAN, among collinear orders", "program": "VASP 6.6.1", "values": {"magnetic order": "none"}, "volume_above_measured_percent": -3.5}, {"method": "r²SCAN, among collinear orders", "program": "ABINIT 10.8.3", "values": {"magnetic order": "none"}, "volume_above_measured_percent": -3.0}, {"method": "r²SCAN-L, among collinear orders", "program": "VASP 6.6.1", "values": {"magnetic order": "none"}, "volume_above_measured_percent": -1.4}], "functionals with a Hubbard U": [{"method": "PBE+U, among collinear orders", "program": "our DFT code", "values": {"magnetic order": "ferrimagnetic"}, "volume_above_measured_percent": 18.7, "vCPU_hours": 12, "longest_run": "Our DFT code, PBE+U relaxation (5 atoms, 490 k-points, spin-polarised, 11 steps): 12 min on 16 vCPUs (Intel Xeon)", "notes_on_the_results": {"notes": ["Its relaxed structure has space group C2, to within 0.1 Å.", "Its ground state is ferrimagnetic by opposed spins, unequal in size or number, on sites that are all alike in the starting structure."]}}], "hybrid functionals": [{"method": "B3LYP, among a few collinear orders from r²SCAN's search", "program": "our DFT code", "values": {"magnetic order": "none"}, "volume_above_measured_percent": 2.5, "vCPU_hours": 1.5, "longest_run": "Our DFT code, B3LYP relaxation (5 atoms, 6×6×6 k-mesh, 6 steps): 81 s on 16 vCPUs (AMD EPYC)"}, {"method": "HSE06+D3, among a few collinear orders from r²SCAN's search", "program": "our DFT code", "caution": "Some of these results are doubtful; see the notes after them.", "values": {"magnetic order": "none"}, "volume_above_measured_percent": -7.8, "vCPU_hours": 4.6, "longest_run": "Our DFT code, HSE06+D3 single point (5 atoms, 6×6×6 k-mesh, spin-polarised): 4.0 min on 16 vCPUs (AMD EPYC)", "notes_on_the_results": {"notes": ["D3's coefficients change steeply with this crystal's size, which may have given it a false cell, energy, modulus or magnetic order."]}}, {"method": "HSE06, among a few collinear orders from r²SCAN's search", "program": "our DFT code", "values": {"magnetic order": "none"}, "volume_above_measured_percent": -3.9, "vCPU_hours": 2.7, "longest_run": "Our DFT code, HSE06 single point (5 atoms, 6×6×6 k-mesh, spin-polarised): 1.8 min on 16 vCPUs (Intel Xeon)"}, {"method": "HSEsol, among a few collinear orders from r²SCAN's search", "program": "our DFT code", "values": {"magnetic order": "none"}, "volume_above_measured_percent": -7.1, "vCPU_hours": 2.4, "longest_run": "Our DFT code, HSEsol single point (5 atoms, 6×6×6 k-mesh, spin-polarised): 2.9 min on 16 vCPUs (Intel Xeon)"}, {"method": "PBE0, among a few collinear orders from r²SCAN's search", "program": "our DFT code", "values": {"magnetic order": "none"}, "volume_above_measured_percent": -3.9, "vCPU_hours": 2.1, "longest_run": "Our DFT code, PBE0 single point (5 atoms, 6×6×6 k-mesh, spin-polarised): 2.6 min on 16 vCPUs (Intel Xeon)"}, {"method": "r²SCAN0, among a few collinear orders from r²SCAN's search", "program": "our DFT code", "qualified_as": {"magnetic order": "its energy against the other sort of order wasn't established"}, "values": {"magnetic order": "ferromagnetic"}, "volume_above_measured_percent": 13.9, "vCPU_hours": 7.5, "longest_run": "Our DFT code, r²SCAN0 relaxation (5 atoms, 6×6×6 k-mesh, spin-polarised, 11 steps): 14 min on 16 vCPUs (AMD EPYC)"}, {"method": "r²SCANh, among a few collinear orders from r²SCAN's search", "program": "our DFT code", "values": {"magnetic order": "none"}, "volume_above_measured_percent": -4.5, "vCPU_hours": 2.1, "longest_run": "Our DFT code, r²SCANh single point (5 atoms, 6×6×6 k-mesh, spin-polarised): 2.3 min on 16 vCPUs (Intel Xeon)"}]}, "without_a_value": [{"methods": ["SCAN in VASP"], "why": "Our set-up doesn't run it."}]}